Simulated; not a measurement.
{"formula": "Cu3SbSe4", "space_group": "I-42m", "property": "cell", "units": {"volume": "Å³ per atom", "a": "Å", "c": "Å"}, "notes": ["The measured volume is a single paper's, mostly at room temperature, and other papers' can differ from it by 1 or 2%.", "A calculated cell leaves out zero-point and thermal expansion, unless its method names them.", "The starting structure is a measured one from the Crystallography Open Database, with 8 atoms in the primitive cell.", "A method without structure_from relaxed the crystal itself. Its time sums all of its runs on this crystal, with any search of magnetic orders. A method with structure_from starts from that ground state, whose runs its time leaves out, and so does one with relaxed_again_from, which then relaxes the crystal by its own method. Runs on elements and free atoms, which many crystals share, are mostly left out too. Machines differ, so like runs' times can differ severalfold. K-points are counted before symmetry."], "measured": [{"quantity": "volume", "value": 22.59, "conditions": "at an unlisted temperature", "source": "Zeitschrift für Kristallographie 209, 685, 1994; COD 8104120"}, {"quantity": "a", "value": 5.661, "conditions": "at an unlisted temperature", "source": "Zeitschrift für Kristallographie 209, 685, 1994; COD 8104120"}, {"quantity": "c", "value": 11.28, "conditions": "at an unlisted temperature", "source": "Zeitschrift für Kristallographie 209, 685, 1994; COD 8104120"}], "calculated": {"the local density approximation": [{"method": "LDA", "program": "our DFT code", "values": {"volume": 21.41, "a": 5.568, "c": 11.052}, "minus_measured": {"volume": -1.18, "a": -0.093, "c": -0.228}, "volume_above_measured_percent": -5.2, "vCPU_hours": 0.35, "longest_run": "Our DFT code, LDA relaxation (8 atoms, 245 k-points, 5 steps): 68 s on 4 vCPUs (Intel Xeon)"}], "GGAs": [{"method": "AM05", "program": "VASP 6.6.1", "values": {"volume": 22.3, "a": 5.641, "c": 11.215}, "minus_measured": {"volume": -0.29, "a": -0.02, "c": -0.065}, "volume_above_measured_percent": -1.3}, {"method": "BLYP", "program": "our DFT code", "values": {"volume": 25.09, "a": 5.861, "c": 11.684}, "minus_measured": {"volume": 2.5, "a": 0.2, "c": 0.404}, "volume_above_measured_percent": 11.0, "vCPU_hours": 0.29, "longest_run": "Our DFT code, BLYP relaxation (8 atoms, 200 k-points, 7 steps): 1.8 min on 4 vCPUs (Intel Xeon)"}, {"method": "PBE", "program": "VASP 6.6.1", "values": {"volume": 23.44, "a": 5.732, "c": 11.414}, "minus_measured": {"volume": 0.85, "a": 0.071, "c": 0.134}, "volume_above_measured_percent": 3.7}, {"method": "PBE", "program": "our DFT code", "values": {"volume": 23.39, "a": 5.73, "c": 11.398}, "minus_measured": {"volume": 0.8, "a": 0.069, "c": 0.118}, "volume_above_measured_percent": 3.5, "vCPU_hours": 0.27, "longest_run": "Our DFT code, PBE relaxation (8 atoms, 200 k-points, 5 steps): 62 s on 4 vCPUs (Intel Xeon)"}, {"method": "PBEsol", "program": "our DFT code", "values": {"volume": 22.13, "a": 5.628, "c": 11.18}, "minus_measured": {"volume": -0.46, "a": -0.033, "c": -0.1}, "volume_above_measured_percent": -2.0, "vCPU_hours": 0.26, "longest_run": "Our DFT code, PBEsol relaxation (8 atoms, 200 k-points, 5 steps): 61 s on 4 vCPUs (Intel Xeon)"}, {"method": "PBEsol", "program": "VASP 6.6.1", "values": {"volume": 22.15, "a": 5.626, "c": 11.2}, "minus_measured": {"volume": -0.44, "a": -0.035, "c": -0.08}, "volume_above_measured_percent": -1.9}, {"method": "revPBE", "program": "our DFT code", "values": {"volume": 24.05, "a": 5.782, "c": 11.509}, "minus_measured": {"volume": 1.46, "a": 0.121, "c": 0.229}, "volume_above_measured_percent": 6.4, "vCPU_hours": 0.28, "longest_run": "Our DFT code, revPBE relaxation (8 atoms, 200 k-points, 5 steps): 68 s on 4 vCPUs (Intel Xeon)"}, {"method": "RPBE", "program": "our DFT code", "values": {"volume": 24.32, "a": 5.803, "c": 11.554}, "minus_measured": {"volume": 1.73, "a": 0.142, "c": 0.274}, "volume_above_measured_percent": 7.6, "vCPU_hours": 0.29, "longest_run": "Our DFT code, RPBE relaxation (8 atoms, 200 k-points, 5 steps): 70 s on 4 vCPUs (Intel Xeon)"}], "GGAs with dispersion forces": [{"method": "BEEF-vdW", "program": "VASP 6.6.1", "values": {"volume": 24.11, "a": 5.783, "c": 11.534}, "minus_measured": {"volume": 1.52, "a": 0.122, "c": 0.254}, "volume_above_measured_percent": 6.7}, {"method": "optB86b-vdW", "program": "VASP 6.6.1", "values": {"volume": 22.91, "a": 5.69, "c": 11.321}, "minus_measured": {"volume": 0.32, "a": 0.029, "c": 0.041}, "volume_above_measured_percent": 1.4}, {"method": "optB88-vdW", "program": "VASP 6.6.1", "values": {"volume": 23.41, "a": 5.725, "c": 11.428}, "minus_measured": {"volume": 0.82, "a": 0.064, "c": 0.148}, "volume_above_measured_percent": 3.6}, {"method": "PBE+D3", "program": "our DFT code", "values": {"volume": 22.35, "a": 5.646, "c": 11.216}, "minus_measured": {"volume": -0.24, "a": -0.015, "c": -0.064}, "volume_above_measured_percent": -1.1, "vCPU_hours": 0.28, "longest_run": "Our DFT code, PBE+D3 relaxation (8 atoms, 200 k-points, 6 steps): 73 s on 4 vCPUs (Intel Xeon)"}, {"method": "rev-vdW-DF2", "program": "VASP 6.6.1", "values": {"volume": 23.02, "a": 5.699, "c": 11.341}, "minus_measured": {"volume": 0.43, "a": 0.038, "c": 0.061}, "volume_above_measured_percent": 1.9}, {"method": "revPBE+D3", "program": "our DFT code", "values": {"volume": 21.92, "a": 5.61, "c": 11.144}, "minus_measured": {"volume": -0.67, "a": -0.051, "c": -0.136}, "volume_above_measured_percent": -3.0, "vCPU_hours": 0.35, "longest_run": "Our DFT code, revPBE+D3 relaxation (8 atoms, 200 k-points, 5 steps): 67 s on 4 vCPUs (Intel Xeon)"}, {"method": "rVV10", "program": "VASP 6.6.1", "values": {"volume": 23.92, "a": 5.765, "c": 11.513}, "minus_measured": {"volume": 1.33, "a": 0.104, "c": 0.233}, "volume_above_measured_percent": 5.9}, {"method": "vdW-DF-cx", "program": "VASP 6.6.1", "values": {"volume": 22.52, "a": 5.659, "c": 11.249}, "minus_measured": {"volume": -0.07, "a": -0.002, "c": -0.031}, "volume_above_measured_percent": -0.3}, {"method": "vdW-DF2", "program": "VASP 6.6.1", "values": {"volume": 25.99, "a": 5.933, "c": 11.812}, "minus_measured": {"volume": 3.4, "a": 0.272, "c": 0.532}, "volume_above_measured_percent": 15.0}, {"method": "vdW-DF3-opt2", "program": "VASP 6.6.1", "values": {"volume": 22.89, "a": 5.684, "c": 11.337}, "minus_measured": {"volume": 0.3, "a": 0.023, "c": 0.057}, "volume_above_measured_percent": 1.3}], "meta-GGAs": [{"method": "LAK", "program": "VASP 6.6.1", "values": {"volume": 24.05, "a": 5.775, "c": 11.538}, "minus_measured": {"volume": 1.46, "a": 0.114, "c": 0.258}, "volume_above_measured_percent": 6.5}, {"method": "MS2", "program": "VASP 6.6.1", "values": {"volume": 22.36, "a": 5.646, "c": 11.222}, "minus_measured": {"volume": -0.23, "a": -0.015, "c": -0.058}, "volume_above_measured_percent": -1.0}, {"method": "OFR2", "program": "VASP 6.6.1", "values": {"volume": 22.17, "a": 5.631, "c": 11.188}, "minus_measured": {"volume": -0.42, "a": -0.03, "c": -0.092}, "volume_above_measured_percent": -1.9}, {"method": "r²SCAN", "program": "our DFT code", "values": {"volume": 22.63, "a": 5.664, "c": 11.286}, "minus_measured": {"volume": 0.04, "a": 0.003, "c": 0.006}, "volume_above_measured_percent": 0.2, "vCPU_hours": 0.46, "longest_run": "Our DFT code, r²SCAN single point (8 atoms, 200 k-points, spin-polarised, light settings): 88 s on 4 vCPUs (AMD EPYC)"}, {"method": "r²SCAN", "program": "VASP 6.6.1", "values": {"volume": 22.58, "a": 5.66, "c": 11.28}, "minus_measured": {"volume": -0.01, "a": -0.001, "c": 0.0}, "volume_above_measured_percent": 0.0}, {"method": "r²SCAN", "program": "ABINIT 10.8.3", "values": {"volume": 22.67, "a": 5.667, "c": 11.295}, "minus_measured": {"volume": 0.08, "a": 0.006, "c": 0.015}, "volume_above_measured_percent": 0.3}, {"method": "r²SCAN+D3", "program": "our DFT code", "values": {"volume": 22.21, "a": 5.629, "c": 11.214}, "minus_measured": {"volume": -0.38, "a": -0.032, "c": -0.066}, "volume_above_measured_percent": -1.7, "vCPU_hours": 0.54, "longest_run": "Our DFT code, r²SCAN+D3 relaxation (8 atoms, 200 k-points, 5 steps): 98 s on 4 vCPUs (Intel Xeon)"}, {"method": "r²SCAN+D4", "program": "our DFT code", "values": {"volume": 22.34, "a": 5.64, "c": 11.236}, "minus_measured": {"volume": -0.25, "a": -0.021, "c": -0.044}, "volume_above_measured_percent": -1.1, "vCPU_hours": 0.6, "longest_run": "Our DFT code, r²SCAN+D4 single point (8 atoms, 200 k-points, spin-polarised, light settings): 86 s on 4 vCPUs (Intel Xeon)"}, {"method": "r²SCAN+rVV10", "program": "our DFT code", "values": {"volume": 22.3, "a": 5.637, "c": 11.226}, "minus_measured": {"volume": -0.29, "a": -0.024, "c": -0.054}, "volume_above_measured_percent": -1.3, "vCPU_hours": 0.97, "longest_run": "Our DFT code, r²SCAN+rVV10 single point (8 atoms, 200 k-points, spin-polarised, light settings): 95 s on 4 vCPUs (Intel Xeon)"}, {"method": "r²SCAN-L", "program": "VASP 6.6.1", "values": {"volume": 23.04, "a": 5.697, "c": 11.357}, "minus_measured": {"volume": 0.45, "a": 0.036, "c": 0.077}, "volume_above_measured_percent": 2.0}, {"method": "SCAN", "program": "VASP 6.6.1", "values": {"volume": 22.49, "a": 5.656, "c": 11.251}, "minus_measured": {"volume": -0.1, "a": -0.005, "c": -0.029}, "volume_above_measured_percent": -0.4}], "hybrid functionals": [{"method": "B3LYP", "program": "our DFT code", "values": {"volume": 24.28, "a": 5.797, "c": 11.559}, "minus_measured": {"volume": 1.69, "a": 0.136, "c": 0.279}, "volume_above_measured_percent": 7.5, "vCPU_hours": 4.2, "longest_run": "Our DFT code, B3LYP relaxation (8 atoms, 75 k-points, 6 steps): 2.9 min on 16 vCPUs (AMD EPYC)"}, {"method": "HSE06", "program": "our DFT code", "values": {"volume": 22.94, "a": 5.689, "c": 11.341}, "minus_measured": {"volume": 0.35, "a": 0.028, "c": 0.061}, "volume_above_measured_percent": 1.6, "vCPU_hours": 3.3, "longest_run": "Our DFT code, HSE06 relaxation (8 atoms, 75 k-points, 5 steps): 2.6 min on 16 vCPUs (AMD EPYC)"}, {"method": "HSE06+D3", "program": "our DFT code", "values": {"volume": 21.75, "a": 5.586, "c": 11.151}, "minus_measured": {"volume": -0.84, "a": -0.075, "c": -0.129}, "volume_above_measured_percent": -3.7, "vCPU_hours": 6.7, "longest_run": "Our DFT code, HSE06+D3 single point (8 atoms, 75 k-points, spin-polarised): 5.5 min on 16 vCPUs (Intel Xeon)"}, {"method": "HSEsol", "program": "our DFT code", "values": {"volume": 22.04, "a": 5.612, "c": 11.198}, "minus_measured": {"volume": -0.55, "a": -0.049, "c": -0.082}, "volume_above_measured_percent": -2.5, "vCPU_hours": 5.5, "longest_run": "Our DFT code, HSEsol relaxation (8 atoms, 75 k-points, 5 steps): 7.0 min on 16 vCPUs (Intel Xeon)"}, {"method": "PBE0", "program": "our DFT code", "values": {"volume": 22.89, "a": 5.685, "c": 11.335}, "minus_measured": {"volume": 0.3, "a": 0.024, "c": 0.055}, "volume_above_measured_percent": 1.3, "vCPU_hours": 4.9, "longest_run": "Our DFT code, PBE0 single point (8 atoms, 75 k-points, spin-polarised): 4.8 min on 16 vCPUs (Intel Xeon)"}, {"method": "r²SCAN0", "program": "our DFT code", "values": {"volume": 22.53, "a": 5.653, "c": 11.281}, "minus_measured": {"volume": -0.06, "a": -0.008, "c": 0.001}, "volume_above_measured_percent": -0.3, "vCPU_hours": 3.8, "longest_run": "Our DFT code, r²SCAN0 single point (8 atoms, 75 k-points, spin-polarised): 3.1 min on 16 vCPUs (Intel Xeon)"}, {"method": "r²SCANh", "program": "our DFT code", "values": {"volume": 22.52, "a": 5.653, "c": 11.277}, "minus_measured": {"volume": -0.07, "a": -0.008, "c": -0.003}, "volume_above_measured_percent": -0.3, "vCPU_hours": 5.0, "longest_run": "Our DFT code, r²SCANh single point (8 atoms, 75 k-points, spin-polarised): 7.0 min on 16 vCPUs (Intel Xeon)"}]}}